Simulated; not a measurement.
{"formula": "HoCoO3", "space_group": "Pnma", "property": "magnetic order and moments", "units": {"spin moment of Ho": "μB"}, "notes": ["A real order can be non-collinear, or repeat over a longer distance than any of the few arrangements that are calculated.", "An ordered moment that is measured by neutrons includes the orbital part, and in an antiferromagnet is lowered by zero-point fluctuations of the spins, while a calculated one is the spin within a sphere.", "An atom's calculated moment is the spin within a sphere whose radius is about 0.4 of its shortest bond. That isn't what is measured: in an ionic crystal it leaves out part of the ion's spin, a tenth in one test. So no difference from a measured moment is worked out.", "A calculated order is given here only by its sort, so an antiferromagnetic one may have another pattern than the measured one.", "The measured volume is a single paper's, mostly at room temperature, and other papers' can differ from it by 1 or 2%.", "A ground state's spin moment of Ho is of the spin within an atomic sphere.", "The starting structure is a measured one from the Crystallography Open Database, with 20 atoms in the primitive cell.", "Our PAW files hold the 4f electrons of Ho in the core, as those of a trivalent ion, so its 4f moments and levels are left out unless a method treats that shell by name.", "The ground states with a U are in r²SCAN+U (U = 2.3 eV on Co) and PBE+U (U = 3.32 eV on Co).", "A method without structure_from relaxed the crystal itself. Its time sums all of its runs on this crystal, with any search of magnetic orders. A method with structure_from starts from that ground state, whose runs its time leaves out, and so does one with relaxed_again_from, which then relaxes the crystal by its own method. Runs on elements and free atoms, which many crystals share, are mostly left out too. Machines differ, so like runs' times can differ severalfold. K-points are counted before symmetry."], "measured": [{"quantity": "magnetic order of Ho", "value": "antiferromagnetic", "conditions": "of the Ho moments, at 1.5 K, by neutron diffraction, on a polycrystal", "source": "Muñoz et al., European Journal of Inorganic Chemistry, 2012", "remark": "The calculation holds the 4f electrons of Ho in the core, and so leaves out their moments."}, {"quantity": "ordered moment of Ho", "value": 6.48, "conditions": "at 1.5 K, by neutron diffraction, on a polycrystal", "source": "Muñoz et al., European Journal of Inorganic Chemistry, 2012", "remark": "The calculation holds the 4f electrons of Ho in the core, and so leaves out their moments."}], "calculated": {"the local density approximation": [{"method": "LDA", "program": "our DFT code", "values": {"magnetic order of Ho": "none", "spin moment of Ho": 0.0}, "volume_above_measured_percent": -6.2, "vCPU_hours": 0.91, "longest_run": "Our DFT code, LDA single point (20 atoms, 96 k-points, spin-polarised, light settings): 3.0 min on 4 vCPUs (AMD EPYC)"}], "GGAs": [{"method": "AM05", "program": "VASP 6.6.1", "values": {"magnetic order of Ho": "none", "spin moment of Ho": 0.0}, "volume_above_measured_percent": -3.0}, {"method": "BLYP", "program": "our DFT code", "values": {"magnetic order of Ho": "none", "spin moment of Ho": 0.0}, "volume_above_measured_percent": 4.9, "vCPU_hours": 5.1, "longest_run": "Our DFT code, BLYP relaxation (20 atoms, 160 k-points, spin-polarised, 9 steps): 7.2 min on 16 vCPUs (Intel Xeon)"}, {"method": "PBE", "program": "VASP 6.6.1", "values": {"magnetic order of Ho": "none", "spin moment of Ho": 0.0}, "volume_above_measured_percent": 1.2}, {"method": "PBE", "program": "our DFT code", "values": {"magnetic order of Ho": "none", "spin moment of Ho": 0.0}, "volume_above_measured_percent": 1.0, "vCPU_hours": 4.7, "longest_run": "Our DFT code, PBE single point (20 atoms, 72 k-points, spin-polarised, light settings): 4.4 min on 4 vCPUs (Intel Xeon)"}, {"method": "PBEsol", "program": "our DFT code", "values": {"magnetic order of Ho": "none", "spin moment of Ho": 0.0}, "volume_above_measured_percent": -3.2, "vCPU_hours": 4.3, "longest_run": "Our DFT code, PBEsol single point (40 atoms, 48 k-points, spin-polarised, light settings): 3.8 min on 16 vCPUs (Intel Xeon)"}, {"method": "PBEsol", "program": "VASP 6.6.1", "values": {"magnetic order of Ho": "none", "spin moment of Ho": 0.0}, "volume_above_measured_percent": -3.0}, {"method": "revPBE", "program": "our DFT code", "values": {"magnetic order of Ho": "none", "spin moment of Ho": 0.0}, "volume_above_measured_percent": 3.1, "vCPU_hours": 6.0, "longest_run": "Our DFT code, revPBE relaxation (20 atoms, 160 k-points, spin-polarised, 9 steps): 6.2 min on 16 vCPUs (AMD EPYC)"}, {"method": "RPBE", "program": "our DFT code", "values": {"magnetic order of Ho": "none", "spin moment of Ho": 0.0}, "volume_above_measured_percent": 3.9, "vCPU_hours": 22, "longest_run": "Our DFT code, RPBE relaxation (40 atoms, 96 k-points, spin-polarised, 9 steps): 29 min on 32 vCPUs (Intel Xeon)"}], "GGAs with dispersion forces": [{"method": "BEEF-vdW", "program": "VASP 6.6.1", "values": {"magnetic order of Ho": "none", "spin moment of Ho": 0.0}, "volume_above_measured_percent": 2.8}, {"method": "optB86b-vdW", "program": "VASP 6.6.1", "values": {"magnetic order of Ho": "none", "spin moment of Ho": 0.0}, "volume_above_measured_percent": -1.0}, {"method": "optB88-vdW", "program": "VASP 6.6.1", "values": {"magnetic order of Ho": "none", "spin moment of Ho": 0.0}, "volume_above_measured_percent": 0.3}, {"method": "PBE+D3", "program": "our DFT code", "values": {"magnetic order of Ho": "none", "spin moment of Ho": 0.0}, "volume_above_measured_percent": -0.8, "vCPU_hours": 3.6, "longest_run": "Our DFT code, PBE+D3 single point (40 atoms, 48 k-points, spin-polarised, light settings): 4.2 min on 16 vCPUs (AMD EPYC)"}, {"method": "rev-vdW-DF2", "program": "VASP 6.6.1", "values": {"magnetic order of Ho": "none", "spin moment of Ho": 0.0}, "volume_above_measured_percent": -0.9}, {"method": "revPBE+D3", "program": "our DFT code", "values": {"magnetic order of Ho": "none", "spin moment of Ho": 0.0}, "volume_above_measured_percent": -0.6, "vCPU_hours": 4.1, "longest_run": "Our DFT code, revPBE+D3 single point (40 atoms, 48 k-points, spin-polarised, light settings): 5.5 min on 16 vCPUs (AMD EPYC)"}, {"method": "rVV10", "program": "VASP 6.6.1", "values": {"magnetic order of Ho": "none", "spin moment of Ho": 0.0}, "volume_above_measured_percent": 3.1}, {"method": "vdW-DF-cx", "program": "VASP 6.6.1", "values": {"magnetic order of Ho": "none", "spin moment of Ho": 0.0}, "volume_above_measured_percent": -2.3}, {"method": "vdW-DF2", "program": "VASP 6.6.1", "values": {"magnetic order of Ho": "none", "spin moment of Ho": 0.0}, "volume_above_measured_percent": 7.9}, {"method": "vdW-DF3-opt2", "program": "VASP 6.6.1", "values": {"magnetic order of Ho": "none", "spin moment of Ho": 0.0}, "volume_above_measured_percent": -1.3}], "meta-GGAs": [{"method": "LAK", "program": "VASP 6.6.1", "values": {"magnetic order of Ho": "none", "spin moment of Ho": 0.0}, "volume_above_measured_percent": 1.9}, {"method": "MS2", "program": "VASP 6.6.1", "values": {"magnetic order of Ho": "none", "spin moment of Ho": 0.0}, "volume_above_measured_percent": -2.1}, {"method": "revTPSS", "program": "VASP 6.6.1", "values": {"magnetic order of Ho": "none", "spin moment of Ho": 0.0}, "volume_above_measured_percent": -1.3}, {"method": "r²SCAN", "program": "our DFT code", "values": {"magnetic order of Ho": "none", "spin moment of Ho": 0.0}, "volume_above_measured_percent": -1.8, "vCPU_hours": 1.7, "longest_run": "Our DFT code, r²SCAN relaxation (20 atoms, 200 k-points, spin-polarised, 5 steps): 86 s on 16 vCPUs (AMD EPYC)"}, {"method": "r²SCAN", "program": "VASP 6.6.1", "values": {"magnetic order of Ho": "none", "spin moment of Ho": 0.0}, "volume_above_measured_percent": -1.5}, {"method": "r²SCAN+D3", "program": "our DFT code", "values": {"magnetic order of Ho": "none", "spin moment of Ho": 0.0}, "volume_above_measured_percent": -2.7, "vCPU_hours": 1.4, "longest_run": "Our DFT code, r²SCAN+D3 single point (40 atoms, 48 k-points, spin-polarised, light settings): 62 s on 16 vCPUs (AMD EPYC)"}, {"method": "r²SCAN+D4", "program": "our DFT code", "values": {"magnetic order of Ho": "none", "spin moment of Ho": 0.0}, "volume_above_measured_percent": -2.5, "vCPU_hours": 1.7, "longest_run": "Our DFT code, r²SCAN+D4 relaxation (20 atoms, 200 k-points, spin-polarised, 5 steps): 88 s on 16 vCPUs (AMD EPYC)"}, {"method": "r²SCAN+rVV10", "program": "our DFT code", "values": {"magnetic order of Ho": "none", "spin moment of Ho": 0.0}, "volume_above_measured_percent": -2.7, "vCPU_hours": 1.8, "longest_run": "Our DFT code, r²SCAN+rVV10 single point (40 atoms, 48 k-points, spin-polarised, light settings): 73 s on 16 vCPUs (Intel Xeon)"}], "functionals with a Hubbard U": [{"method": "PBE+U", "program": "our DFT code", "values": {"magnetic order of Ho": "none", "spin moment of Ho": 0.0}, "volume_above_measured_percent": 1.4, "vCPU_hours": 14, "longest_run": "Our DFT code, PBE+U relaxation (20 atoms, 180 k-points, spin-polarised, 18 steps): 30 min on 16 vCPUs (Intel Xeon)"}, {"method": "r²SCAN+U", "program": "our DFT code", "values": {"magnetic order of Ho": "none", "spin moment of Ho": 0.0}, "volume_above_measured_percent": -1.5, "vCPU_hours": 2.5, "longest_run": "Our DFT code, r²SCAN+U search for the lowest filling of the orbitals (20 atoms, 18 k-points, spin-polarised, light settings): 11 min on 4 vCPUs (AMD EPYC)"}], "hybrid functionals": [{"method": "B3LYP", "program": "our DFT code", "values": {"magnetic order of Ho": "none", "spin moment of Ho": 0.0}, "volume_above_measured_percent": 1.1, "vCPU_hours": 14, "longest_run": "Our DFT code, B3LYP single point (20 atoms, 36 k-points, spin-polarised): 9.4 min on 16 vCPUs (Intel Xeon)"}, {"method": "HSE06", "program": "our DFT code", "values": {"magnetic order of Ho": "none", "spin moment of Ho": 0.0}, "volume_above_measured_percent": -2.4, "vCPU_hours": 12, "longest_run": "Our DFT code, HSE06 single point (20 atoms, 36 k-points, spin-polarised): 9.9 min on 16 vCPUs (AMD EPYC)"}, {"method": "HSE06+D3", "program": "our DFT code", "values": {"magnetic order of Ho": "none", "spin moment of Ho": 0.0}, "volume_above_measured_percent": -4.5, "vCPU_hours": 16, "longest_run": "Our DFT code, HSE06+D3 single point (20 atoms, 36 k-points, spin-polarised): 13 min on 16 vCPUs (AMD EPYC)"}, {"method": "HSEsol", "program": "our DFT code", "values": {"magnetic order of Ho": "none", "spin moment of Ho": 0.0}, "volume_above_measured_percent": -5.1, "vCPU_hours": 18, "longest_run": "Our DFT code, HSEsol single point (20 atoms, 36 k-points, spin-polarised): 24 min on 16 vCPUs (AMD EPYC)"}, {"method": "PBE0", "program": "our DFT code", "values": {"magnetic order of Ho": "none", "spin moment of Ho": 0.0}, "volume_above_measured_percent": -2.4, "vCPU_hours": 14, "longest_run": "Our DFT code, PBE0 single point (20 atoms, 36 k-points, spin-polarised): 11 min on 16 vCPUs (AMD EPYC)"}, {"method": "r²SCAN0", "program": "our DFT code", "values": {"magnetic order of Ho": "none", "spin moment of Ho": 0.0}, "volume_above_measured_percent": -3.7, "vCPU_hours": 47, "longest_run": "Our DFT code, r²SCAN0 relaxation (20 atoms, 36 k-points, spin-polarised, 15 steps): 74 min on 16 vCPUs (Intel Xeon)"}, {"method": "r²SCANh", "program": "our DFT code", "values": {"magnetic order of Ho": "none", "spin moment of Ho": 0.0}, "volume_above_measured_percent": -2.7, "vCPU_hours": 15, "longest_run": "Our DFT code, r²SCANh single point (20 atoms, 36 k-points, spin-polarised): 13 min on 16 vCPUs (AMD EPYC)"}]}, "without_a_value": [{"methods": ["r²SCAN in ABINIT"], "why": "Our set-up doesn't run it."}, {"methods": ["SCAN in VASP"], "why": "Our set-up doesn't run it."}, {"methods": ["r²SCAN-L in VASP"], "why": "Our set-up doesn't run it."}, {"methods": ["OFR2 in VASP"], "why": "Our set-up doesn't run it."}, {"methods": ["linear response for U and V", "linear response for U and V in r²SCAN"], "why": "It ran, and gave no value of this that we count."}], "notes_on_the_results": {"notes": ["A ground state's magnetic order of Ho is among collinear orders.", "A hybrid's magnetic order of Ho is among a few collinear orders from r²SCAN's search."]}}